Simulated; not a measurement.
{"formula": "NdPt2", "space_group": "Fd-3m", "property": "cell", "units": {"volume": "Å³ per atom", "a": "Å"}, "notes": ["The measured volume is a single paper's, mostly at room temperature, and other papers' can differ from it by 1 or 2%.", "A calculated cell leaves out zero-point and thermal expansion, unless its method names them.", "The starting structure is a measured one from the Crystallography Open Database, with 6 atoms in the primitive cell.", "Our PAW files hold the 4f electrons of Nd in the core, as those of a trivalent ion, so its 4f moments and levels are left out unless a method treats that shell by name.", "A method without structure_from relaxed the crystal itself. Its time sums all of its runs on this crystal, with any search of magnetic orders. A method with structure_from starts from that ground state, whose runs its time leaves out, and so does one with relaxed_again_from, which then relaxes the crystal by its own method. Runs on elements and free atoms, which many crystals share, are mostly left out too. Machines differ, so like runs' times can differ severalfold. K-points are counted before symmetry."], "measured": [{"quantity": "volume", "value": 18.98, "conditions": "at an unlisted temperature", "source": "Compton and Matthias, Acta Crystallographica 12, 651, 1959; COD 2310887"}, {"quantity": "a", "value": 7.694, "conditions": "at an unlisted temperature", "source": "Compton and Matthias, Acta Crystallographica 12, 651, 1959; COD 2310887"}], "calculated": {"learned potentials": [{"method": "MACE-MPA-0 (a learned potential that was trained on PBE), at its own relaxed structure and not DFT's", "program": "UPET 0.3.1; MACE 0.3.16; ASE 3.30", "calculation": "a look by learned potentials", "values": {"volume": 19.83}, "minus_measured": {"volume": 0.85}, "vCPU_hours": 0.23, "longest_run": "The learned potentials MACE-MPA-0, PET-MAD, PET-OMat and PET-OMATPES, relaxation in each (1 atom): 28 s on 4 vCPUs (AMD EPYC)", "time_is_shared_with": ["PET-OMat"]}, {"method": "PET-OMat (a learned potential that was trained on PBE), at its own relaxed structure and not DFT's", "program": "UPET 0.3.1; MACE 0.3.16; ASE 3.30", "calculation": "a look by learned potentials", "values": {"volume": 19.78}, "minus_measured": {"volume": 0.8}, "vCPU_hours": 0.23, "longest_run": "The learned potentials MACE-MPA-0, PET-MAD, PET-OMat and PET-OMATPES, relaxation in each (1 atom): 28 s on 4 vCPUs (AMD EPYC)", "time_is_shared_with": ["MACE-MPA-0"]}], "the local density approximation": [{"method": "LDA", "program": "our DFT code", "values": {"volume": 18.59, "a": 7.642}, "minus_measured": {"volume": -0.39, "a": -0.052}, "volume_above_measured_percent": -2.0, "vCPU_hours": 0.048, "longest_run": "Our DFT code, LDA relaxation (6 atoms, 7×7×7 k-mesh, 4 steps): 12 s on 4 vCPUs (AMD EPYC)"}], "GGAs": [{"method": "AM05", "program": "VASP 6.6.1", "values": {"volume": 18.88, "a": 7.681}, "minus_measured": {"volume": -0.1, "a": -0.013}, "volume_above_measured_percent": -0.5}, {"method": "BLYP", "program": "our DFT code", "values": {"volume": 20.96, "a": 7.953}, "minus_measured": {"volume": 1.98, "a": 0.259}, "volume_above_measured_percent": 10.5, "vCPU_hours": 0.047, "longest_run": "Our DFT code, BLYP relaxation (6 atoms, 7×7×7 k-mesh, 6 steps): 10 s on 4 vCPUs (AMD EPYC)"}, {"method": "PBE", "program": "VASP 6.6.1", "values": {"volume": 19.81, "a": 7.805}, "minus_measured": {"volume": 0.83, "a": 0.111}, "volume_above_measured_percent": 4.4}, {"method": "PBE", "program": "our DFT code", "values": {"volume": 19.82, "a": 7.806}, "minus_measured": {"volume": 0.84, "a": 0.112}, "volume_above_measured_percent": 4.4, "vCPU_hours": 0.047, "longest_run": "Our DFT code, PBE relaxation (6 atoms, 7×7×7 k-mesh, 5 steps): 10 s on 4 vCPUs (AMD EPYC)"}, {"method": "PBEsol", "program": "our DFT code", "values": {"volume": 19.0, "a": 7.697}, "minus_measured": {"volume": 0.02, "a": 0.003}, "volume_above_measured_percent": 0.1, "vCPU_hours": 0.042, "longest_run": "Our DFT code, PBEsol relaxation (6 atoms, 7×7×7 k-mesh, 5 steps): 8 s on 4 vCPUs (AMD EPYC)"}, {"method": "PBEsol", "program": "VASP 6.6.1", "values": {"volume": 18.96, "a": 7.692}, "minus_measured": {"volume": -0.02, "a": -0.002}, "volume_above_measured_percent": -0.1}, {"method": "revPBE", "program": "our DFT code", "values": {"volume": 20.12, "a": 7.845}, "minus_measured": {"volume": 1.14, "a": 0.151}, "volume_above_measured_percent": 6.0, "vCPU_hours": 0.044, "longest_run": "Our DFT code, revPBE relaxation (6 atoms, 7×7×7 k-mesh, 6 steps): 10 s on 4 vCPUs (AMD EPYC)"}, {"method": "RPBE", "program": "our DFT code", "values": {"volume": 20.24, "a": 7.861}, "minus_measured": {"volume": 1.26, "a": 0.167}, "volume_above_measured_percent": 6.6, "vCPU_hours": 0.049, "longest_run": "Our DFT code, RPBE relaxation (6 atoms, 7×7×7 k-mesh, 6 steps): 11 s on 4 vCPUs (AMD EPYC)"}], "GGAs with dispersion forces": [{"method": "BEEF-vdW", "program": "VASP 6.6.1", "values": {"volume": 20.17, "a": 7.852}, "minus_measured": {"volume": 1.19, "a": 0.158}, "volume_above_measured_percent": 6.3}, {"method": "optB86b-vdW", "program": "VASP 6.6.1", "values": {"volume": 19.38, "a": 7.748}, "minus_measured": {"volume": 0.4, "a": 0.054}, "volume_above_measured_percent": 2.1}, {"method": "optB88-vdW", "program": "VASP 6.6.1", "values": {"volume": 19.82, "a": 7.806}, "minus_measured": {"volume": 0.84, "a": 0.112}, "volume_above_measured_percent": 4.4}, {"method": "PBE+D3", "program": "our DFT code", "values": {"volume": 19.17, "a": 7.719}, "minus_measured": {"volume": 0.19, "a": 0.025}, "volume_above_measured_percent": 1.0, "vCPU_hours": 0.048, "longest_run": "Our DFT code, PBE+D3 relaxation (6 atoms, 7×7×7 k-mesh, 5 steps): 9 s on 4 vCPUs (AMD EPYC)"}, {"method": "rev-vdW-DF2", "program": "VASP 6.6.1", "values": {"volume": 19.44, "a": 7.755}, "minus_measured": {"volume": 0.46, "a": 0.061}, "volume_above_measured_percent": 2.4}, {"method": "revPBE+D3", "program": "our DFT code", "values": {"volume": 18.91, "a": 7.684}, "minus_measured": {"volume": -0.07, "a": -0.01}, "volume_above_measured_percent": -0.4, "vCPU_hours": 0.052, "longest_run": "Our DFT code, revPBE+D3 relaxation (6 atoms, 7×7×7 k-mesh, 5 steps): 15 s on 4 vCPUs (AMD EPYC)"}, {"method": "rVV10", "program": "VASP 6.6.1", "values": {"volume": 20.44, "a": 7.887}, "minus_measured": {"volume": 1.46, "a": 0.193}, "volume_above_measured_percent": 7.7}, {"method": "vdW-DF-cx", "program": "VASP 6.6.1", "values": {"volume": 19.09, "a": 7.71}, "minus_measured": {"volume": 0.11, "a": 0.016}, "volume_above_measured_percent": 0.6}, {"method": "vdW-DF2", "program": "VASP 6.6.1", "values": {"volume": 21.75, "a": 8.052}, "minus_measured": {"volume": 2.77, "a": 0.358}, "volume_above_measured_percent": 14.6}, {"method": "vdW-DF3-opt2", "program": "VASP 6.6.1", "values": {"volume": 19.38, "a": 7.748}, "minus_measured": {"volume": 0.4, "a": 0.054}, "volume_above_measured_percent": 2.1}], "meta-GGAs": [{"method": "LAK", "program": "VASP 6.6.1", "values": {"volume": 20.27, "a": 7.865}, "minus_measured": {"volume": 1.29, "a": 0.171}, "volume_above_measured_percent": 6.8}, {"method": "MS2", "program": "VASP 6.6.1", "values": {"volume": 18.86, "a": 7.678}, "minus_measured": {"volume": -0.12, "a": -0.016}, "volume_above_measured_percent": -0.6}, {"method": "revTPSS", "program": "VASP 6.6.1", "values": {"volume": 19.02, "a": 7.7}, "minus_measured": {"volume": 0.04, "a": 0.006}, "volume_above_measured_percent": 0.2}, {"method": "r²SCAN", "program": "our DFT code", "values": {"volume": 19.45, "a": 7.757}, "minus_measured": {"volume": 0.47, "a": 0.063}, "volume_above_measured_percent": 2.5}, {"method": "r²SCAN", "program": "VASP 6.6.1", "values": {"volume": 19.42, "a": 7.754}, "minus_measured": {"volume": 0.44, "a": 0.06}, "volume_above_measured_percent": 2.3}, {"method": "r²SCAN+D3", "program": "our DFT code", "values": {"volume": 19.16, "a": 7.718}, "minus_measured": {"volume": 0.18, "a": 0.024}, "volume_above_measured_percent": 0.9, "vCPU_hours": 0.064, "longest_run": "Our DFT code, r²SCAN+D3 single point (6 atoms, 9×9×9 k-mesh): 10 s on 4 vCPUs (AMD EPYC)"}, {"method": "r²SCAN+D4", "program": "our DFT code", "values": {"volume": 19.28, "a": 7.735}, "minus_measured": {"volume": 0.3, "a": 0.041}, "volume_above_measured_percent": 1.6, "vCPU_hours": 0.064, "longest_run": "Our DFT code, r²SCAN+D4 relaxation (6 atoms, 7×7×7 k-mesh, 5 steps): 12 s on 4 vCPUs (AMD EPYC)"}, {"method": "r²SCAN+rVV10", "program": "our DFT code", "values": {"volume": 19.2, "a": 7.723}, "minus_measured": {"volume": 0.22, "a": 0.029}, "volume_above_measured_percent": 1.1}, {"method": "r²SCAN-L", "program": "VASP 6.6.1", "values": {"volume": 19.84, "a": 7.809}, "minus_measured": {"volume": 0.86, "a": 0.115}, "volume_above_measured_percent": 4.6}, {"method": "SCAN", "program": "VASP 6.6.1", "values": {"volume": 18.9, "a": 7.684}, "minus_measured": {"volume": -0.08, "a": -0.01}, "volume_above_measured_percent": -0.4}], "hybrid functionals": [{"method": "B3LYP", "program": "our DFT code", "values": {"volume": 20.34, "a": 7.873}, "minus_measured": {"volume": 1.36, "a": 0.179}, "volume_above_measured_percent": 7.2, "vCPU_hours": 1.2, "longest_run": "Our DFT code, B3LYP relaxation (6 atoms, 5×5×5 k-mesh, 5 steps): 2.6 min on 16 vCPUs (AMD EPYC)"}, {"method": "HSE06", "program": "our DFT code", "values": {"volume": 19.31, "a": 7.738}, "minus_measured": {"volume": 0.33, "a": 0.044}, "volume_above_measured_percent": 1.7, "vCPU_hours": 1.9, "longest_run": "Our DFT code, HSE06 relaxation (6 atoms, 5×5×5 k-mesh, 4 steps): 3.4 min on 16 vCPUs (AMD EPYC)"}, {"method": "HSE06+D3", "program": "our DFT code", "values": {"volume": 18.44, "a": 7.62}, "minus_measured": {"volume": -0.54, "a": -0.074}, "volume_above_measured_percent": -2.8, "vCPU_hours": 0.86, "longest_run": "Our DFT code, HSE06+D3 single point (6 atoms, 5×5×5 k-mesh, spin-polarised): 70 s on 16 vCPUs (AMD EPYC)"}, {"method": "HSEsol", "program": "our DFT code", "values": {"volume": 18.81, "a": 7.672}, "minus_measured": {"volume": -0.17, "a": -0.022}, "volume_above_measured_percent": -0.9, "vCPU_hours": 0.91, "longest_run": "Our DFT code, HSEsol relaxation (6 atoms, 5×5×5 k-mesh, 5 steps): 92 s on 16 vCPUs (Intel Xeon)"}, {"method": "PBE0", "program": "our DFT code", "values": {"volume": 19.32, "a": 7.741}, "minus_measured": {"volume": 0.34, "a": 0.047}, "volume_above_measured_percent": 1.8, "vCPU_hours": 0.99, "longest_run": "Our DFT code, PBE0 single point (6 atoms, 5×5×5 k-mesh, spin-polarised): 84 s on 16 vCPUs (AMD EPYC)"}, {"method": "r²SCAN0", "program": "our DFT code", "values": {"volume": 19.13, "a": 7.715}, "minus_measured": {"volume": 0.15, "a": 0.021}, "volume_above_measured_percent": 0.8, "vCPU_hours": 1.6, "longest_run": "Our DFT code, r²SCAN0 single point (6 atoms, 5×5×5 k-mesh, spin-polarised): 3.0 min on 16 vCPUs (AMD EPYC)"}, {"method": "r²SCANh", "program": "our DFT code", "values": {"volume": 19.31, "a": 7.739}, "minus_measured": {"volume": 0.33, "a": 0.045}, "volume_above_measured_percent": 1.7, "vCPU_hours": 1.2, "longest_run": "Our DFT code, r²SCANh relaxation (6 atoms, 5×5×5 k-mesh, 4 steps): 1.9 min on 16 vCPUs (Intel Xeon)"}]}, "without_a_value": [{"methods": ["HSE06 in VASP"], "why": "Our set-up doesn't run it."}, {"methods": ["r²SCAN in ABINIT"], "why": "Our set-up doesn't run it."}, {"methods": ["OFR2 in VASP"], "why": "Our set-up doesn't run it."}]}